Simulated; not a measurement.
{"formula": "TiS2", "space_group": "P-3m1", "property": "formation and cohesive energy", "units": {"formation energy": "eV per atom", "cohesive energy": "eV per atom"}, "notes": ["A measured enthalpy of formation is usually for about 298 K, and from the elements in their standard states. It includes zero-point motion and the heat that the compound and its elements take up from 0 K, which a calculated formation energy leaves out.", "The measured volume is a single paper's, mostly at room temperature, and other papers' can differ from it by 1 or 2%.", "The starting structure is a measured one from the Crystallography Open Database, with 3 atoms in the primitive cell.", "A method without structure_from relaxed the crystal itself. Its time sums all of its runs on this crystal, with any search of magnetic orders. A method with structure_from starts from that ground state, whose runs its time leaves out, and so does one with relaxed_again_from, which then relaxes the crystal by its own method. Runs on elements and free atoms, which many crystals share, are mostly left out too. Machines differ, so like runs' times can differ severalfold. K-points are counted before symmetry."], "measured": [{"quantity": "enthalpy of formation", "value": -1.406, "conditions": "taken here to be of the form with space group P-3m1", "source": "quoted by Tiwari et al., arXiv:2101.04767, 2021"}, {"quantity": "cohesive energy", "value": 4.96, "conditions": "as an enthalpy, which we made from the first enthalpy of formation above and the elements' measured enthalpies of atomisation at 298 K", "source": "for the elements, Cox et al., CODATA Key Values for Thermodynamics, 1989", "remark": "Vibrations, and the free atoms' spin–orbit coupling, usually put such a value below the cohesive energy that is calculated without them, most of all with light or with heavy elements."}], "calculated": {"learned potentials": [{"method": "MACE-MPA-0 (a learned potential that was trained on PBE), at its own relaxed structure and not DFT's", "program": "UPET 0.3.1; MACE 0.3.16; ASE 3.30", "values": {"formation energy": -1.279}, "minus_measured": {"formation energy": 0.127}, "vCPU_hours": 0.42, "longest_run": "The learned potentials MACE-MPA-0, PET-MAD, PET-OMat and PET-OMATPES, relaxation in each (32 atoms): 1.9 min on 4 vCPUs (AMD EPYC)", "time_is_shared_with": ["PET-MAD", "PET-OMATPES"]}, {"method": "PET-MAD (a learned potential that was trained on r²SCAN), at its own relaxed structure and not DFT's", "program": "UPET 0.3.1; MACE 0.3.16; ASE 3.30", "values": {"formation energy": -1.503}, "minus_measured": {"formation energy": -0.097}, "vCPU_hours": 0.42, "longest_run": "The learned potentials MACE-MPA-0, PET-MAD, PET-OMat and PET-OMATPES, relaxation in each (32 atoms): 1.9 min on 4 vCPUs (AMD EPYC)", "time_is_shared_with": ["PET-OMATPES", "MACE-MPA-0"]}, {"method": "PET-OMATPES (a learned potential that was trained on r²SCAN), at its own relaxed structure and not DFT's", "program": "UPET 0.3.1; MACE 0.3.16; ASE 3.30", "values": {"formation energy": -1.486}, "minus_measured": {"formation energy": -0.08}, "vCPU_hours": 0.42, "longest_run": "The learned potentials MACE-MPA-0, PET-MAD, PET-OMat and PET-OMATPES, relaxation in each (32 atoms): 1.9 min on 4 vCPUs (AMD EPYC)", "time_is_shared_with": ["PET-MAD", "MACE-MPA-0"]}], "the local density approximation": [{"method": "LDA", "program": "our DFT code", "notes": ["Its PAW files were made for PBE, and in tests two programs' LDA formation energies typically differed by 0.01 eV per atom, and by 0.02 in oxides."], "values": {"formation energy": -1.394}, "minus_measured": {"formation energy": 0.012}, "volume_above_measured_percent": -9.8, "vCPU_hours": 0.066, "longest_run": "Our DFT code, LDA relaxation (3 atoms, 4,356 k-points, 7 steps): 13 s on 4 vCPUs (AMD EPYC)"}], "GGAs": [{"method": "BLYP", "program": "our DFT code", "caution": "Some of these results are doubtful; see the notes after them.", "values": {"formation energy": -1.356}, "minus_measured": {"formation energy": 0.05}, "volume_above_measured_percent": 111.9, "vCPU_hours": 0.088, "longest_run": "Our DFT code, BLYP relaxation, unconverged (3 atoms, 726 k-points, 30 steps): 28 s on 4 vCPUs (AMD EPYC)", "notes_on_the_results": {"notes": ["Its relaxation moved far from the starting structure, so its bonding may differ from the real crystal's.", "Its layers, chains or molecules are all but unbound in this functional, so its volume probably depends on where the relaxation stopped."]}}, {"method": "PBE", "program": "VASP 6.6.1", "values": {"formation energy": -1.3}, "minus_measured": {"formation energy": 0.106}, "volume_above_measured_percent": 15.4}, {"method": "PBE", "program": "our DFT code", "values": {"formation energy": -1.305}, "minus_measured": {"formation energy": 0.101}, "volume_above_measured_percent": 16.0, "vCPU_hours": 0.058, "longest_run": "Our DFT code, PBE relaxation (3 atoms, 3,610 k-points, 7 steps): 12 s on 4 vCPUs (AMD EPYC)"}, {"method": "PBEsol", "program": "our DFT code", "values": {"formation energy": -1.351}, "minus_measured": {"formation energy": 0.055}, "volume_above_measured_percent": -4.5, "vCPU_hours": 0.06, "longest_run": "Our DFT code, PBEsol single point with band energies (3 atoms, 972 k-points, bands at 1,510 k-points): 12 s on 4 vCPUs (AMD EPYC)"}, {"method": "PBEsol", "program": "VASP 6.6.1", "values": {"formation energy": -1.346}, "minus_measured": {"formation energy": 0.06}, "volume_above_measured_percent": -4.2}, {"method": "revPBE", "program": "our DFT code", "caution": "Some of these results are doubtful; see the notes after them.", "values": {"formation energy": -1.255}, "minus_measured": {"formation energy": 0.151}, "volume_above_measured_percent": 52.4, "vCPU_hours": 0.054, "longest_run": "Our DFT code, revPBE relaxation (3 atoms, 726 k-points, 16 steps): 12 s on 4 vCPUs (AMD EPYC)", "notes_on_the_results": {"notes": ["Its relaxation moved far from the starting structure, so its bonding may differ from the real crystal's.", "Its layers, chains or molecules are all but unbound in this functional, so its volume probably depends on where the relaxation stopped."]}}, {"method": "RPBE", "program": "our DFT code", "caution": "Some of these results are doubtful; see the notes after them.", "values": {"formation energy": -1.248}, "minus_measured": {"formation energy": 0.158}, "volume_above_measured_percent": 38.9, "vCPU_hours": 0.056, "longest_run": "Our DFT code, RPBE relaxation (3 atoms, 726 k-points, 11 steps): 9 s on 4 vCPUs (AMD EPYC)", "notes_on_the_results": {"notes": ["Its relaxation moved far from the starting structure, so its bonding may differ from the real crystal's.", "Its layers, chains or molecules are all but unbound in this functional, so its volume probably depends on where the relaxation stopped."]}}], "GGAs with dispersion forces": [{"method": "BEEF-vdW", "program": "VASP 6.6.1", "values": {"formation energy": -1.299}, "minus_measured": {"formation energy": 0.107}, "volume_above_measured_percent": 10.6}, {"method": "optB86b-vdW", "program": "VASP 6.6.1", "values": {"formation energy": -1.399}, "minus_measured": {"formation energy": 0.007}, "volume_above_measured_percent": -1.6}, {"method": "optB88-vdW", "program": "VASP 6.6.1", "values": {"formation energy": -1.433}, "minus_measured": {"formation energy": -0.027}, "volume_above_measured_percent": 1.0}, {"method": "PBE+D3", "program": "our DFT code", "values": {"formation energy": -1.343}, "minus_measured": {"formation energy": 0.063}, "volume_above_measured_percent": -5.8, "vCPU_hours": 0.067, "longest_run": "Our DFT code, PBE+D3 relaxation (3 atoms, 4,356 k-points, 6 steps): 12 s on 4 vCPUs (AMD EPYC)"}, {"method": "rev-vdW-DF2", "program": "VASP 6.6.1", "values": {"formation energy": -1.396}, "minus_measured": {"formation energy": 0.01}, "volume_above_measured_percent": -1.7}, {"method": "revPBE+D3", "program": "our DFT code", "values": {"formation energy": -1.364}, "minus_measured": {"formation energy": 0.042}, "volume_above_measured_percent": -10.2, "vCPU_hours": 0.079, "longest_run": "Our DFT code, revPBE+D3 single point with band energies (3 atoms, 972 k-points, bands at 1,603 k-points): 10 s on 4 vCPUs (AMD EPYC)"}, {"method": "rVV10", "program": "VASP 6.6.1", "values": {"formation energy": -1.353}, "minus_measured": {"formation energy": 0.053}, "volume_above_measured_percent": 2.0}, {"method": "vdW-DF-cx", "program": "VASP 6.6.1", "values": {"formation energy": -1.396}, "minus_measured": {"formation energy": 0.01}, "volume_above_measured_percent": -4.2}, {"method": "vdW-DF2", "program": "VASP 6.6.1", "values": {"formation energy": -1.416}, "minus_measured": {"formation energy": -0.01}, "volume_above_measured_percent": 11.6}, {"method": "vdW-DF3-opt2", "program": "VASP 6.6.1", "values": {"formation energy": -1.403}, "minus_measured": {"formation energy": 0.003}, "volume_above_measured_percent": -3.0}, {"method": "BEEF-vdW, with its ensemble's spread", "program": "VASP 6.6.1", "relaxed_again_from": "r²SCAN+rVV10", "uncertainty_of_the_calculation": {"formation energy": 0.13}, "values": {"formation energy": -1.299}, "minus_measured": {"formation energy": 0.107}}], "meta-GGAs": [{"method": "LAK", "program": "VASP 6.6.1", "values": {"formation energy": -1.465}, "minus_measured": {"formation energy": -0.059}, "volume_above_measured_percent": 8.3, "notes_on_the_results": {"notes": ["Its formation energy is from ω-Ti (space group P6/mmm, ferrimagnetic in LAK, unlike the real metal; LAK puts this form 16 meV per atom lower than hcp Ti) and orthorhombic S₈ (space group Fddd)."]}}, {"method": "MS2", "program": "VASP 6.6.1", "values": {"formation energy": -1.426}, "minus_measured": {"formation energy": -0.02}, "volume_above_measured_percent": 7.7}, {"method": "OFR2", "program": "VASP 6.6.1", "notes": ["In our tests this functional took one or more elements, which it isn't run on, to energies that seem too low by over 0.1 eV per atom. A compound could do the same."], "values": {"formation energy": -1.437}, "minus_measured": {"formation energy": -0.031}, "volume_above_measured_percent": 1.0}, {"method": "revTPSS", "program": "VASP 6.6.1", "notes": ["In our tests this functional took one or more elements, which it isn't run on, to energies that seem too low by over 0.1 eV per atom. A compound could do the same."], "values": {"formation energy": -1.35}, "minus_measured": {"formation energy": 0.056}, "volume_above_measured_percent": 3.1}, {"method": "r²SCAN", "program": "our DFT code", "values": {"formation energy": -1.497, "cohesive energy": 5.03}, "minus_measured": {"formation energy": -0.091, "cohesive energy": 0.07}, "volume_above_measured_percent": 5.6, "vCPU_hours": 0.042, "longest_run": "Our DFT code, r²SCAN relaxation (3 atoms, 375 k-points, 7 steps): 5 s on 4 vCPUs (AMD EPYC)", "notes_on_the_results": {"notes": ["Its formation energy is from ω-Ti (space group P6/mmm, lower in r²SCAN than its usual form) and orthorhombic S₈ (space group Fddd)."]}}, {"method": "r²SCAN", "program": "VASP 6.6.1", "values": {"formation energy": -1.503, "cohesive energy": 5.01}, "minus_measured": {"formation energy": -0.097, "cohesive energy": 0.05}, "volume_above_measured_percent": 5.6, "notes_on_the_results": {"notes": ["Its formation energy is from ω-Ti (space group P6/mmm, lower in r²SCAN than its usual form) and orthorhombic S₈ (space group Fddd)."]}}, {"method": "r²SCAN", "program": "ABINIT 10.8.3", "values": {"formation energy": -1.502}, "minus_measured": {"formation energy": -0.096}, "volume_above_measured_percent": 5.9, "notes_on_the_results": {"notes": ["Its formation energy is from ω-Ti (space group P6/mmm, lower in r²SCAN than its usual form) and orthorhombic S₈ (space group Fddd)."]}}, {"method": "r²SCAN+D3", "program": "our DFT code", "values": {"formation energy": -1.504}, "minus_measured": {"formation energy": -0.098}, "volume_above_measured_percent": -0.4, "vCPU_hours": 0.049, "longest_run": "Our DFT code, r²SCAN+D3 relaxation (3 atoms, 375 k-points, 7 steps): 5 s on 4 vCPUs (AMD EPYC)"}, {"method": "r²SCAN+D4", "program": "our DFT code", "values": {"formation energy": -1.519}, "minus_measured": {"formation energy": -0.113}, "volume_above_measured_percent": 1.8, "vCPU_hours": 0.05, "longest_run": "Our DFT code, r²SCAN+D4 single point (6 atoms, 144 k-points, spin-polarised, light settings): 7 s on 4 vCPUs (Intel Xeon 6975P-C)"}, {"method": "r²SCAN+rVV10", "program": "our DFT code", "values": {"formation energy": -1.515, "cohesive energy": 5.2}, "minus_measured": {"formation energy": -0.109, "cohesive energy": 0.24}, "volume_above_measured_percent": 0.7, "vCPU_hours": 0.063, "longest_run": "Our DFT code, r²SCAN+rVV10 single point with band energies (3 atoms, 450 k-points, bands at 20 k-points): 16 s on 4 vCPUs (Intel Xeon)", "notes_on_the_results": {"notes": ["Its formation energy is from ω-Ti (space group P6/mmm, lower in r²SCAN+rVV10 than its usual form) and orthorhombic S₈ (space group Fddd)."]}}, {"method": "r²SCAN-L", "program": "VASP 6.6.1", "notes": ["In our tests this functional took one or more elements, which it isn't run on, to energies that seem too low by over 0.1 eV per atom. A compound could do the same."], "values": {"formation energy": -1.468}, "minus_measured": {"formation energy": -0.062}, "volume_above_measured_percent": 4.7}, {"method": "SCAN", "program": "VASP 6.6.1", "values": {"formation energy": -1.506}, "minus_measured": {"formation energy": -0.1}, "volume_above_measured_percent": 2.9, "notes_on_the_results": {"notes": ["Its formation energy is from ω-Ti (space group P6/mmm, ferrimagnetic in SCAN, unlike the real metal; SCAN puts this form 27 meV per atom lower than hcp Ti) and orthorhombic S₈ (space group Fddd)."]}}], "hybrid functionals": [{"method": "HSE06", "program": "our DFT code", "values": {"formation energy": -1.46}, "minus_measured": {"formation energy": -0.054}, "volume_above_measured_percent": 14.6, "vCPU_hours": 0.44, "longest_run": "Our DFT code, HSE06 relaxation (3 atoms, 196 k-points, 10 steps): 24 s on 16 vCPUs (AMD EPYC)", "notes_on_the_results": {"notes": ["Its formation energy is from ω-Ti (space group P6/mmm, ferrimagnetic in the lowest state that our search found in HSE06, unlike the real metal; HSE06 puts this form 38 meV per atom lower than hcp Ti) and orthorhombic S₈ (space group Fddd)."]}}, {"method": "HSE06", "program": "VASP 6.6.1", "values": {"formation energy": -1.448}, "minus_measured": {"formation energy": -0.042}, "volume_above_measured_percent": 14.1, "notes_on_the_results": {"notes": ["Its formation energy is from ω-Ti (space group P6/mmm, antiferromagnetic in the lowest state that our search found in HSE06, unlike the real metal; HSE06 puts this form 54 meV per atom lower than hcp Ti) and orthorhombic S₈ (space group Fddd)."]}}, {"method": "HSE06+D3", "program": "our DFT code", "values": {"formation energy": -1.47}, "minus_measured": {"formation energy": -0.064}, "volume_above_measured_percent": -6.5, "vCPU_hours": 0.34, "longest_run": "Our DFT code, HSE06+D3 single point (3 atoms, 196 k-points): 12 s on 16 vCPUs (AMD EPYC)", "notes_on_the_results": {"notes": ["Its formation energy is from ω-Ti (space group P6/mmm, ferrimagnetic in the lowest state that our search found in HSE06+D3, unlike the real metal; HSE06+D3 puts this form 37 meV per atom lower than hcp Ti) and orthorhombic S₈ (space group Fddd)."]}}, {"method": "HSEsol", "program": "our DFT code", "values": {"formation energy": -1.495}, "minus_measured": {"formation energy": -0.089}, "volume_above_measured_percent": 0.2, "vCPU_hours": 0.81, "longest_run": "Our DFT code, HSEsol relaxation (3 atoms, 196 k-points, 7 steps): 79 s on 16 vCPUs (AMD EPYC)", "notes_on_the_results": {"notes": ["Its formation energy is from ω-Ti (space group P6/mmm, ferrimagnetic in the lowest state that our search found in HSEsol, unlike the real metal; HSEsol puts this form 27 meV per atom lower than hcp Ti) and orthorhombic S₈ (space group Fddd)."]}}, {"method": "r²SCAN0", "program": "our DFT code", "values": {"formation energy": -1.564}, "minus_measured": {"formation energy": -0.158}, "volume_above_measured_percent": 6.4, "vCPU_hours": 0.29, "longest_run": "Our DFT code, r²SCAN0 single point (3 atoms, 196 k-points, spin-polarised): 12 s on 16 vCPUs (AMD EPYC)", "notes_on_the_results": {"notes": ["Its formation energy is from ω-Ti (space group P6/mmm, ferrimagnetic in the lowest state that our search found in r²SCAN0, unlike the real metal; r²SCAN0 puts this form 99 meV per atom lower than hcp Ti) and orthorhombic S₈ (space group Fddd)."]}}], "the RPA": [{"method": "RPA", "program": "VASP 6.6.1", "structure_from": "r²SCAN+rVV10", "qualified_as": {"formation energy": "from hcp Ti"}, "uncertainty_of_the_calculation": {"formation energy": 0.03, "cohesive energy": 0.21}, "notes": ["The RPA's orbitals, r²SCAN's and not PBEsol's, were chosen here partly because they matched measured energies and volumes slightly better, in tests that may have included this crystal."], "values": {"formation energy": -1.41, "cohesive energy": 4.76}, "minus_measured": {"formation energy": 0.0, "cohesive energy": -0.2}}]}, "without_a_value": [{"methods": ["AM05 in VASP"], "why": "It gave no result. The electrons did not reach self-consistency."}, {"methods": ["AFQMC on cohesion"], "why": "It gave no result. Our DFT code calculated the energy by auxiliary-field quantum Monte Carlo (AFQMC) for the structure that r²SCAN+rVV10 relaxed, in a supercell of 9 atoms at one k-point, with a basis made from PBEsol's orbitals. VASP carried it to the infinite crystal by the random-phase approximation (RPA) on Hartree–Fock orbitals. There is no value, since the walk, which has no constraint, lost its mean phase in this supercell, so that its energy may be off by more than its error. Its energies give a cohesive energy of 5.01 ± 0.12 eV per atom, which is too unsure to count as a value. On the same structure, Hartree–Fock gives 2.26 eV per atom, and with the RPA's correlation on its orbitals it gives 4.28."}, {"methods": ["diffusion Monte Carlo on cohesion, using Quantum ESPRESSO 7.5 only for DFT steps"], "why": "It gave no result. The calculation failed on TiS₂ in P-3m1. It has almost no gap in LDA, whose orbitals this tool takes, and the tool is set up only for a clear one."}]}